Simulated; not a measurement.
{"formula": "CeIn3", "space_group": "Pm-3m", "property": "cell", "units": {"volume": "Å³ per atom", "a": "Å"}, "notes": ["The measured volume is a single paper's, mostly at room temperature, and other papers' can differ from it by 1 or 2%.", "A calculated cell leaves out zero-point and thermal expansion, unless its method names them.", "The starting structure is a measured one from the Crystallography Open Database, with 4 atoms in the primitive cell.", "Each ground state has the lowest of a few collinear magnetic orders, which needn't be the real crystal's.", "A method without structure_from relaxed the crystal itself. Its time sums all of its runs on this crystal, with any search of magnetic orders. A method with structure_from starts from that ground state, whose runs its time leaves out, and so does one with relaxed_again_from, which then relaxes the crystal by its own method. Runs on elements and free atoms, which many crystals share, are mostly left out too. Machines differ, so like runs' times can differ severalfold. K-points are counted before symmetry."], "measured": [{"quantity": "volume", "value": 25.81, "conditions": "at an unlisted temperature", "source": "Moshopoulou et al., Acta Crystallographica B, 2006; COD 2100455"}, {"quantity": "a", "value": 4.691, "conditions": "at an unlisted temperature", "source": "Moshopoulou et al., Acta Crystallographica B, 2006; COD 2100455"}], "calculated": {"learned potentials": [{"method": "MACE-MPA-0 (a learned potential that was trained on PBE), at its own relaxed structure and not DFT's", "program": "UPET 0.3.1; MACE 0.3.16; ASE 3.30", "calculation": "a look by learned potentials", "values": {"volume": 26.12}, "minus_measured": {"volume": 0.31}, "vCPU_hours": 0.32, "longest_run": "The learned potentials MACE-MPA-0, PET-OMat and PET-OMATPES, relaxation in each (16 atoms): 38 s on 4 vCPUs (AMD EPYC)", "time_is_shared_with": ["PET-OMATPES", "PET-OMat"]}, {"method": "PET-OMat (a learned potential that was trained on PBE), at its own relaxed structure and not DFT's", "program": "UPET 0.3.1; MACE 0.3.16; ASE 3.30", "calculation": "a look by learned potentials", "values": {"volume": 26.26}, "minus_measured": {"volume": 0.45}, "vCPU_hours": 0.32, "longest_run": "The learned potentials MACE-MPA-0, PET-OMat and PET-OMATPES, relaxation in each (16 atoms): 38 s on 4 vCPUs (AMD EPYC)", "time_is_shared_with": ["PET-OMATPES", "MACE-MPA-0"]}, {"method": "PET-OMATPES (a learned potential that was trained on r²SCAN), at its own relaxed structure and not DFT's", "program": "UPET 0.3.1; MACE 0.3.16; ASE 3.30", "calculation": "a look by learned potentials", "values": {"volume": 25.96}, "minus_measured": {"volume": 0.15}, "vCPU_hours": 0.32, "longest_run": "The learned potentials MACE-MPA-0, PET-OMat and PET-OMATPES, relaxation in each (16 atoms): 38 s on 4 vCPUs (AMD EPYC)", "time_is_shared_with": ["PET-OMat", "MACE-MPA-0"]}], "the local density approximation": [{"method": "LDA", "program": "our DFT code", "values": {"volume": 23.89, "a": 4.572}, "minus_measured": {"volume": -1.92, "a": -0.119}, "volume_above_measured_percent": -7.4, "magnetic_order": "antiferromagnetic, undecided", "vCPU_hours": 0.8, "longest_run": "Our DFT code, LDA single point (8 atoms, 1,728 k-points, spin-polarised): 1.7 min on 16 vCPUs (Intel Xeon)"}], "GGAs": [{"method": "AM05", "program": "VASP 6.6.1", "values": {"volume": 24.73, "a": 4.625}, "minus_measured": {"volume": -1.08, "a": -0.066}, "volume_above_measured_percent": -4.2, "magnetic_order": "antiferromagnetic, undecided"}, {"method": "BLYP", "program": "our DFT code", "values": {"volume": 28.54, "a": 4.851}, "minus_measured": {"volume": 2.73, "a": 0.16}, "volume_above_measured_percent": 10.6, "magnetic_order": "antiferromagnetic, undecided", "vCPU_hours": 0.78, "longest_run": "Our DFT code, BLYP relaxation (4 atoms, 2,048 k-points, spin-polarised, 3 steps): 64 s on 16 vCPUs (Intel Xeon)"}, {"method": "PBE", "program": "VASP 6.6.1", "values": {"volume": 26.25, "a": 4.718}, "minus_measured": {"volume": 0.44, "a": 0.027}, "volume_above_measured_percent": 1.7, "magnetic_order": "antiferromagnetic"}, {"method": "PBE", "program": "our DFT code", "values": {"volume": 26.23, "a": 4.716}, "minus_measured": {"volume": 0.42, "a": 0.025}, "volume_above_measured_percent": 1.6, "magnetic_order": "antiferromagnetic", "vCPU_hours": 0.61, "longest_run": "Our DFT code, PBE single point with band energies (8 atoms, 1,024 k-points, bands at 121 k-points, spin-polarised): 71 s on 16 vCPUs (Intel Xeon)"}, {"method": "PBEsol", "program": "our DFT code", "values": {"volume": 24.68, "a": 4.622}, "minus_measured": {"volume": -1.13, "a": -0.069}, "volume_above_measured_percent": -4.3, "magnetic_order": "antiferromagnetic", "vCPU_hours": 0.28, "longest_run": "Our DFT code, PBEsol single point (8 atoms, 1,000 k-points, spin-polarised): 38 s on 4 vCPUs (AMD EPYC)"}, {"method": "PBEsol", "program": "VASP 6.6.1", "values": {"volume": 24.71, "a": 4.624}, "minus_measured": {"volume": -1.1, "a": -0.067}, "volume_above_measured_percent": -4.3, "magnetic_order": "antiferromagnetic"}, {"method": "revPBE", "program": "our DFT code", "values": {"volume": 26.95, "a": 4.759}, "minus_measured": {"volume": 1.14, "a": 0.068}, "volume_above_measured_percent": 4.4, "magnetic_order": "antiferromagnetic", "vCPU_hours": 0.95, "longest_run": "Our DFT code, revPBE single point (8 atoms, 250 k-points, spin-polarised, light settings): 77 s on 16 vCPUs (Intel Xeon)"}, {"method": "RPBE", "program": "our DFT code", "values": {"volume": 27.24, "a": 4.776}, "minus_measured": {"volume": 1.43, "a": 0.085}, "volume_above_measured_percent": 5.6, "magnetic_order": "antiferromagnetic", "vCPU_hours": 0.44, "longest_run": "Our DFT code, RPBE single point with band energies (8 atoms, 1,024 k-points, bands at 121 k-points, spin-polarised): 34 s on 16 vCPUs (AMD EPYC)"}], "GGAs with dispersion forces": [{"method": "BEEF-vdW", "program": "VASP 6.6.1", "values": {"volume": 27.13, "a": 4.77}, "minus_measured": {"volume": 1.32, "a": 0.079}, "volume_above_measured_percent": 5.1, "magnetic_order": "antiferromagnetic"}, {"method": "optB86b-vdW", "program": "VASP 6.6.1", "values": {"volume": 25.44, "a": 4.668}, "minus_measured": {"volume": -0.37, "a": -0.023}, "volume_above_measured_percent": -1.4, "magnetic_order": "antiferromagnetic"}, {"method": "optB88-vdW", "program": "VASP 6.6.1", "values": {"volume": 26.17, "a": 4.713}, "minus_measured": {"volume": 0.36, "a": 0.022}, "volume_above_measured_percent": 1.4, "magnetic_order": "antiferromagnetic"}, {"method": "PBE+D3", "program": "our DFT code", "values": {"volume": 25.07, "a": 4.646}, "minus_measured": {"volume": -0.74, "a": -0.045}, "volume_above_measured_percent": -2.8, "magnetic_order": "antiferromagnetic", "vCPU_hours": 0.44, "longest_run": "Our DFT code, PBE+D3 relaxation (4 atoms, 2,000 k-points, spin-polarised, 4 steps): 75 s on 4 vCPUs (Intel Xeon)"}, {"method": "rev-vdW-DF2", "program": "VASP 6.6.1", "values": {"volume": 25.59, "a": 4.678}, "minus_measured": {"volume": -0.22, "a": -0.013}, "volume_above_measured_percent": -0.8, "magnetic_order": "antiferromagnetic"}, {"method": "revPBE+D3", "program": "our DFT code", "values": {"volume": 24.78, "a": 4.628}, "minus_measured": {"volume": -1.03, "a": -0.063}, "volume_above_measured_percent": -4.0, "magnetic_order": "antiferromagnetic", "vCPU_hours": 0.26, "longest_run": "Our DFT code, revPBE+D3 single point (8 atoms, 1,000 k-points, spin-polarised): 41 s on 4 vCPUs (AMD EPYC)"}, {"method": "rVV10", "program": "VASP 6.6.1", "values": {"volume": 26.79, "a": 4.75}, "minus_measured": {"volume": 0.98, "a": 0.059}, "volume_above_measured_percent": 3.8, "magnetic_order": "antiferromagnetic"}, {"method": "vdW-DF-cx", "program": "VASP 6.6.1", "values": {"volume": 24.94, "a": 4.638}, "minus_measured": {"volume": -0.87, "a": -0.053}, "volume_above_measured_percent": -3.4, "magnetic_order": "antiferromagnetic"}, {"method": "vdW-DF3-opt2", "program": "VASP 6.6.1", "values": {"volume": 25.44, "a": 4.668}, "minus_measured": {"volume": -0.37, "a": -0.023}, "volume_above_measured_percent": -1.4, "magnetic_order": "antiferromagnetic"}], "meta-GGAs": [{"method": "LAK", "program": "VASP 6.6.1", "values": {"volume": 28.14, "a": 4.828}, "minus_measured": {"volume": 2.33, "a": 0.137}, "volume_above_measured_percent": 9.0, "magnetic_order": "antiferromagnetic, undecided"}, {"method": "revTPSS", "program": "VASP 6.6.1", "values": {"volume": 24.66, "a": 4.621}, "minus_measured": {"volume": -1.15, "a": -0.07}, "volume_above_measured_percent": -4.4, "magnetic_order": "antiferromagnetic"}, {"method": "r²SCAN", "program": "our DFT code", "values": {"volume": 25.9, "a": 4.697}, "minus_measured": {"volume": 0.09, "a": 0.006}, "volume_above_measured_percent": 0.4, "magnetic_order": "antiferromagnetic", "vCPU_hours": 0.83, "longest_run": "Our DFT code, r²SCAN single point (8 atoms, 432 k-points, spin-polarised): 99 s on 4 vCPUs (AMD EPYC)"}, {"method": "r²SCAN", "program": "VASP 6.6.1", "values": {"volume": 25.97, "a": 4.701}, "minus_measured": {"volume": 0.16, "a": 0.01}, "volume_above_measured_percent": 0.6, "magnetic_order": "antiferromagnetic, undecided"}, {"method": "r²SCAN+D3", "program": "our DFT code", "values": {"volume": 25.38, "a": 4.665}, "minus_measured": {"volume": -0.43, "a": -0.026}, "volume_above_measured_percent": -1.7, "magnetic_order": "antiferromagnetic", "vCPU_hours": 0.96, "longest_run": "Our DFT code, r²SCAN+D3 single point (8 atoms, 432 k-points, spin-polarised): 74 s on 4 vCPUs (AMD EPYC)"}, {"method": "r²SCAN+D4", "program": "our DFT code", "values": {"volume": 25.6, "a": 4.678}, "minus_measured": {"volume": -0.21, "a": -0.013}, "volume_above_measured_percent": -0.8, "magnetic_order": "antiferromagnetic", "vCPU_hours": 0.85, "longest_run": "Our DFT code, r²SCAN+D4 single point (8 atoms, 432 k-points, spin-polarised): 82 s on 4 vCPUs (AMD EPYC)"}, {"method": "r²SCAN+rVV10", "program": "our DFT code", "values": {"volume": 25.4, "a": 4.666}, "minus_measured": {"volume": -0.41, "a": -0.025}, "volume_above_measured_percent": -1.6, "magnetic_order": "antiferromagnetic", "vCPU_hours": 0.92, "longest_run": "Our DFT code, r²SCAN+rVV10 relaxation (8 atoms, 432 k-points, spin-polarised, 4 steps): 44 s on 16 vCPUs (Intel Xeon)"}, {"method": "SCAN", "program": "VASP 6.6.1", "values": {"volume": 25.56, "a": 4.676}, "minus_measured": {"volume": -0.25, "a": -0.015}, "volume_above_measured_percent": -1.0, "magnetic_order": "antiferromagnetic"}], "hybrid functionals": [{"method": "B3LYP", "program": "our DFT code", "values": {"volume": 27.98, "a": 4.819}, "minus_measured": {"volume": 2.17, "a": 0.128}, "volume_above_measured_percent": 8.4, "magnetic_order": "antiferromagnetic", "vCPU_hours": 11, "longest_run": "Our DFT code, B3LYP single point (8 atoms, 128 k-points, spin-polarised): 9.4 min on 16 vCPUs (Intel Xeon)"}, {"method": "HSE06", "program": "our DFT code", "values": {"volume": 26.41, "a": 4.727}, "minus_measured": {"volume": 0.6, "a": 0.036}, "volume_above_measured_percent": 2.3, "magnetic_order": "antiferromagnetic, undecided", "vCPU_hours": 12, "longest_run": "Our DFT code, HSE06 relaxation (8 atoms, 128 k-points, spin-polarised, 4 steps): 18 min on 16 vCPUs (Intel Xeon)"}, {"method": "HSE06+D3", "program": "our DFT code", "values": {"volume": 24.72, "a": 4.624}, "minus_measured": {"volume": -1.09, "a": -0.067}, "volume_above_measured_percent": -4.2, "magnetic_order": "antiferromagnetic, undecided", "vCPU_hours": 8.6, "longest_run": "Our DFT code, HSE06+D3 single point (8 atoms, 128 k-points, spin-polarised): 9.4 min on 16 vCPUs (Intel Xeon)"}, {"method": "HSEsol", "program": "our DFT code", "values": {"volume": 25.41, "a": 4.667}, "minus_measured": {"volume": -0.4, "a": -0.024}, "volume_above_measured_percent": -1.5, "magnetic_order": "antiferromagnetic, undecided", "vCPU_hours": 9.3, "longest_run": "Our DFT code, HSEsol single point (8 atoms, 128 k-points, spin-polarised): 8.5 min on 16 vCPUs (Intel Xeon)"}, {"method": "PBE0", "program": "our DFT code", "values": {"volume": 26.33, "a": 4.722}, "minus_measured": {"volume": 0.52, "a": 0.031}, "volume_above_measured_percent": 2.0, "magnetic_order": "antiferromagnetic, undecided", "vCPU_hours": 14, "longest_run": "Our DFT code, PBE0 relaxation (8 atoms, 128 k-points, spin-polarised, 4 steps): 20 min on 16 vCPUs (Intel Xeon)"}, {"method": "r²SCANh", "program": "our DFT code", "values": {"volume": 26.22, "a": 4.716}, "minus_measured": {"volume": 0.41, "a": 0.025}, "volume_above_measured_percent": 1.6, "magnetic_order": "antiferromagnetic, undecided", "vCPU_hours": 12, "longest_run": "Our DFT code, r²SCANh relaxation (8 atoms, 128 k-points, spin-polarised, 4 steps): 15 min on 16 vCPUs (Intel Xeon)"}]}, "without_a_value": [{"methods": ["r²SCAN0 in our DFT code"], "why": "It gave no result. The electrons lost their state as the crystal relaxed in r²SCAN0."}, {"methods": ["vdW-DF2 in VASP", "MS2 in VASP"], "why": "It gave no result. The electrons settled in another state when the bands were calculated."}, {"methods": ["r²SCAN in ABINIT"], "why": "Our set-up doesn't run it."}, {"methods": ["r²SCAN-L in VASP"], "why": "Our set-up doesn't run it."}, {"methods": ["OFR2 in VASP"], "why": "Our set-up doesn't run it."}]}